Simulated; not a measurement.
{"formula": "NdFeO3", "space_group": "Pnma", "property": "magnetic order and moments", "units": {}, "notes": ["A real order can be non-collinear, or repeat over a longer distance than any of the few arrangements that are calculated.", "A calculated order is given here only by its sort, so an antiferromagnetic one may have another pattern than the measured one.", "The measured volume is a single paper's, mostly at room temperature, and other papers' can differ from it by 1 or 2%.", "The starting structure is a measured one from the Crystallography Open Database, with 20 atoms in the primitive cell.", "Our PAW files hold the 4f electrons of Nd in the core, as those of a trivalent ion, so its 4f moments and levels are left out unless a method treats that shell by name.", "The ground states with a U are in r²SCAN+U (U = 2.5 eV on Fe) and PBE+U (U = 3.5 eV on Fe).", "Each ground state has the lowest of a few collinear magnetic orders, which needn't be the real crystal's.", "A method without structure_from relaxed the crystal itself. Its time sums all of its runs on this crystal, with any search of magnetic orders. A method with structure_from starts from that ground state, whose runs its time leaves out, and so does one with relaxed_again_from, which then relaxes the crystal by its own method. Runs on elements and free atoms, which many crystals share, are mostly left out too. Machines differ, so like runs' times can differ severalfold. K-points are counted before symmetry."], "measured": [{"quantity": "magnetic order of Fe", "value": "antiferromagnetic", "conditions": "of the Fe moments, in a G-type pattern", "source": "quoted by Mihalik et al., Physical Review B, 2017"}], "calculated": {"the local density approximation": [{"method": "LDA, among collinear orders", "program": "our DFT code", "notes": ["The ground state's runs didn't search the filling of the open d or f shell, so a state of lower energy, perhaps with a gap, may have been missed."], "values": {"magnetic order of Fe": "ferromagnetic"}, "volume_above_measured_percent": -10.7, "vCPU_hours": 18, "longest_run": "Our DFT code, LDA relaxation (40 atoms, 96 k-points, spin-polarised, 13 steps): 15 min on 16 vCPUs (AMD EPYC)"}], "GGAs": [{"method": "AM05, among collinear orders", "program": "VASP 6.6.1", "values": {"magnetic order of Fe": "antiferromagnetic"}, "volume_above_measured_percent": -1.4}, {"method": "BLYP, among collinear orders", "program": "our DFT code", "values": {"magnetic order of Fe": "antiferromagnetic"}, "volume_above_measured_percent": 6.3, "vCPU_hours": 7.2, "longest_run": "Our DFT code, BLYP relaxation (20 atoms, 160 k-points, spin-polarised, 8 steps): 3.6 min on 16 vCPUs (AMD EPYC)"}, {"method": "PBE, among collinear orders", "program": "VASP 6.6.1", "values": {"magnetic order of Fe": "antiferromagnetic"}, "volume_above_measured_percent": 2.5}, {"method": "PBE, among collinear orders", "program": "our DFT code", "values": {"magnetic order of Fe": "antiferromagnetic"}, "volume_above_measured_percent": 2.6, "vCPU_hours": 5.1, "longest_run": "Our DFT code, PBE relaxation (20 atoms, 180 k-points, spin-polarised, 14 steps): 3.4 min on 16 vCPUs (Intel Xeon)"}, {"method": "PBEsol, among collinear orders", "program": "VASP 6.6.1", "values": {"magnetic order of Fe": "antiferromagnetic"}, "volume_above_measured_percent": -1.7}, {"method": "revPBE, among collinear orders", "program": "our DFT code", "values": {"magnetic order of Fe": "antiferromagnetic"}, "volume_above_measured_percent": 4.8, "vCPU_hours": 5.4, "longest_run": "Our DFT code, revPBE relaxation (20 atoms, 180 k-points, spin-polarised, 15 steps): 4.7 min on 16 vCPUs (Intel Xeon)"}, {"method": "RPBE, among collinear orders", "program": "our DFT code", "values": {"magnetic order of Fe": "antiferromagnetic"}, "volume_above_measured_percent": 5.6, "vCPU_hours": 4.4, "longest_run": "Our DFT code, RPBE relaxation (20 atoms, 72 k-points, spin-polarised, 8 steps): 2.3 min on 16 vCPUs (Intel Xeon)"}], "GGAs with dispersion forces": [{"method": "BEEF-vdW, among collinear orders", "program": "VASP 6.6.1", "values": {"magnetic order of Fe": "antiferromagnetic"}, "volume_above_measured_percent": 4.0}, {"method": "optB86b-vdW, among collinear orders", "program": "VASP 6.6.1", "values": {"magnetic order of Fe": "antiferromagnetic"}, "volume_above_measured_percent": 0.3}, {"method": "optB88-vdW, among collinear orders", "program": "VASP 6.6.1", "values": {"magnetic order of Fe": "antiferromagnetic"}, "volume_above_measured_percent": 1.5}, {"method": "PBE+D3, among collinear orders", "program": "our DFT code", "values": {"magnetic order of Fe": "antiferromagnetic"}, "volume_above_measured_percent": 0.8, "vCPU_hours": 7.8, "longest_run": "Our DFT code, PBE+D3 relaxation (20 atoms, 200 k-points, spin-polarised, 9 steps): 10 min on 16 vCPUs (Intel Xeon)"}, {"method": "rev-vdW-DF2, among collinear orders", "program": "VASP 6.6.1", "values": {"magnetic order of Fe": "antiferromagnetic"}, "volume_above_measured_percent": 0.5}, {"method": "revPBE+D3, among collinear orders", "program": "our DFT code", "values": {"magnetic order of Fe": "antiferromagnetic"}, "volume_above_measured_percent": 1.2, "vCPU_hours": 6.7, "longest_run": "Our DFT code, revPBE+D3 relaxation (20 atoms, 180 k-points, spin-polarised, 10 steps): 4.6 min on 16 vCPUs (AMD EPYC)"}, {"method": "rVV10, among collinear orders", "program": "VASP 6.6.1", "values": {"magnetic order of Fe": "antiferromagnetic"}, "volume_above_measured_percent": 3.7}, {"method": "vdW-DF-cx, among collinear orders", "program": "VASP 6.6.1", "values": {"magnetic order of Fe": "antiferromagnetic"}, "volume_above_measured_percent": -0.8}, {"method": "vdW-DF2, among collinear orders", "program": "VASP 6.6.1", "values": {"magnetic order of Fe": "antiferromagnetic"}, "volume_above_measured_percent": 8.4}, {"method": "vdW-DF3-opt2, among collinear orders", "program": "VASP 6.6.1", "values": {"magnetic order of Fe": "antiferromagnetic"}, "volume_above_measured_percent": 0.0}], "meta-GGAs": [{"method": "LAK, among collinear orders", "program": "VASP 6.6.1", "values": {"magnetic order of Fe": "antiferromagnetic"}, "volume_above_measured_percent": 3.2}, {"method": "revTPSS, among collinear orders", "program": "VASP 6.6.1", "values": {"magnetic order of Fe": "antiferromagnetic"}, "volume_above_measured_percent": 0.3}, {"method": "r²SCAN+D3, among collinear orders", "program": "our DFT code", "values": {"magnetic order of Fe": "antiferromagnetic"}, "volume_above_measured_percent": -0.4, "vCPU_hours": 3.3, "longest_run": "Our DFT code, r²SCAN+D3 relaxation (20 atoms, 180 k-points, spin-polarised, 6 steps): 76 s on 16 vCPUs (Intel Xeon)"}, {"method": "r²SCAN+D4, among collinear orders", "program": "our DFT code", "values": {"magnetic order of Fe": "antiferromagnetic"}, "volume_above_measured_percent": -0.2, "vCPU_hours": 2.9, "longest_run": "Our DFT code, r²SCAN+D4 single point (40 atoms, 45 k-points, spin-polarised, light settings): 69 s on 16 vCPUs (Intel Xeon)"}, {"method": "r²SCAN+rVV10, among collinear orders", "program": "our DFT code", "values": {"magnetic order of Fe": "antiferromagnetic"}, "volume_above_measured_percent": -0.5, "vCPU_hours": 2.9, "longest_run": "Our DFT code, r²SCAN+rVV10 single point (20 atoms, 392 k-points, spin-polarised): 58 s on 16 vCPUs (Intel Xeon)"}, {"method": "r²SCAN, among collinear orders", "program": "our DFT code", "values": {"magnetic order of Fe": "antiferromagnetic"}, "volume_above_measured_percent": 0.4, "vCPU_hours": 2.7, "longest_run": "Our DFT code, r²SCAN single point (40 atoms, 48 k-points, spin-polarised, light settings): 75 s on 16 vCPUs (Intel Xeon)"}, {"method": "r²SCAN, among collinear orders", "program": "VASP 6.6.1", "values": {"magnetic order of Fe": "antiferromagnetic"}, "volume_above_measured_percent": 0.3}], "functionals with a Hubbard U": [{"method": "PBE+U, among collinear orders", "program": "our DFT code", "values": {"magnetic order of Fe": "antiferromagnetic"}, "volume_above_measured_percent": 3.8, "vCPU_hours": 3.8, "longest_run": "Our DFT code, PBE+U relaxation (20 atoms, 180 k-points, spin-polarised, 14 steps): 3.9 min on 16 vCPUs (AMD EPYC)"}, {"method": "r²SCAN+U, among collinear orders", "program": "our DFT code", "values": {"magnetic order of Fe": "antiferromagnetic"}, "volume_above_measured_percent": 1.0, "vCPU_hours": 0.93, "longest_run": "Our DFT code, r²SCAN+U single point (20 atoms, 180 k-points, spin-polarised): 1.7 min on 4 vCPUs (Intel Xeon Platinum 8259CL)"}], "hybrid functionals": [{"method": "B3LYP, among a few collinear orders from r²SCAN's search", "program": "our DFT code", "values": {"magnetic order of Fe": "antiferromagnetic"}, "volume_above_measured_percent": 3.4, "vCPU_hours": 11, "longest_run": "Our DFT code, B3LYP relaxation (20 atoms, 24 k-points, spin-polarised, 6 steps): 11 min on 16 vCPUs (Intel Xeon)"}, {"method": "HSE06+D3, among a few collinear orders from r²SCAN's search", "program": "our DFT code", "values": {"magnetic order of Fe": "antiferromagnetic"}, "volume_above_measured_percent": -1.9, "vCPU_hours": 13, "longest_run": "Our DFT code, HSE06+D3 relaxation (20 atoms, 24 k-points, spin-polarised, 6 steps): 14 min on 16 vCPUs (Intel Xeon)"}, {"method": "HSE06, among a few collinear orders from r²SCAN's search", "program": "our DFT code", "values": {"magnetic order of Fe": "antiferromagnetic"}, "volume_above_measured_percent": 0.3, "vCPU_hours": 11, "longest_run": "Our DFT code, HSE06 relaxation (20 atoms, 24 k-points, spin-polarised, 5 steps): 7.8 min on 16 vCPUs (AMD EPYC)"}, {"method": "HSEsol, among a few collinear orders from r²SCAN's search", "program": "our DFT code", "values": {"magnetic order of Fe": "antiferromagnetic"}, "volume_above_measured_percent": -2.3, "vCPU_hours": 12, "longest_run": "Our DFT code, HSEsol relaxation (20 atoms, 24 k-points, spin-polarised, 6 steps): 9.0 min on 16 vCPUs (Intel Xeon)"}, {"method": "PBE0, among a few collinear orders from r²SCAN's search", "program": "our DFT code", "values": {"magnetic order of Fe": "antiferromagnetic"}, "volume_above_measured_percent": 0.2, "vCPU_hours": 10, "longest_run": "Our DFT code, PBE0 relaxation (20 atoms, 24 k-points, spin-polarised, 5 steps): 8.6 min on 16 vCPUs (AMD EPYC)"}, {"method": "r²SCAN0, among a few collinear orders from r²SCAN's search", "program": "our DFT code", "values": {"magnetic order of Fe": "antiferromagnetic"}, "volume_above_measured_percent": -0.8, "vCPU_hours": 14, "longest_run": "Our DFT code, r²SCAN0 relaxation (20 atoms, 24 k-points, spin-polarised, 7 steps): 13 min on 16 vCPUs (Intel Xeon)"}, {"method": "r²SCANh, among a few collinear orders from r²SCAN's search", "program": "our DFT code", "values": {"magnetic order of Fe": "antiferromagnetic"}, "volume_above_measured_percent": 0.0, "vCPU_hours": 9.0, "longest_run": "Our DFT code, r²SCANh relaxation (20 atoms, 24 k-points, spin-polarised, 5 steps): 5.2 min on 16 vCPUs (AMD EPYC)"}]}, "without_a_value": [{"methods": ["r²SCAN in ABINIT"], "why": "Our set-up doesn't run it."}, {"methods": ["SCAN in VASP"], "why": "Our set-up doesn't run it."}, {"methods": ["r²SCAN-L in VASP"], "why": "Our set-up doesn't run it."}, {"methods": ["OFR2 in VASP"], "why": "Our set-up doesn't run it."}]}